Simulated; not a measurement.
{"formula": "K2Si4O9", "space_group": "P6_3/m", "property": "cell", "units": {"volume": "Å³ per atom", "a": "Å", "c": "Å"}, "notes": ["The measured volume is a single paper's, mostly at room temperature, and other papers' can differ from it by 1 or 2%.", "A calculated cell leaves out zero-point and thermal expansion, unless its method names them.", "The starting structure is a measured one from the Crystallography Open Database, with 30 atoms in the primitive cell.", "A method without structure_from relaxed the crystal itself. Its time sums all of its runs on this crystal, with any search of magnetic orders. A method with structure_from starts from that ground state, whose runs its time leaves out, and so does one with relaxed_again_from, which then relaxes the crystal by its own method. Runs on elements and free atoms, which many crystals share, are mostly left out too. Machines differ, so like runs' times can differ severalfold. K-points are counted before symmetry."], "measured": [{"quantity": "volume", "value": 12.0, "conditions": "at an unlisted temperature", "source": "Swanson and Prewitt, American Mineralogist 68, 581, 1983; COD 9000877"}, {"quantity": "a", "value": 6.612, "conditions": "at an unlisted temperature", "source": "Swanson and Prewitt, American Mineralogist 68, 581, 1983; COD 9000877"}, {"quantity": "c", "value": 9.51, "conditions": "at an unlisted temperature", "source": "Swanson and Prewitt, American Mineralogist 68, 581, 1983; COD 9000877"}], "calculated": {"learned potentials": [{"method": "MACE-MPA-0 (a learned potential that was trained on PBE), at its own relaxed structure and not DFT's", "program": "UPET 0.3.1; MACE 0.3.16; ASE 3.30", "calculation": "a look by learned potentials", "values": {"volume": 12.45}, "minus_measured": {"volume": 0.45}, "vCPU_hours": 1.2, "longest_run": "The learned potentials MACE-MPA-0, PET-MAD, PET-OMat and PET-OMATPES, relaxation in each (84 atoms): 2.1 min on 4 vCPUs (Intel Xeon)", "time_is_shared_with": ["PET-MAD", "PET-OMATPES", "PET-OMat"]}, {"method": "PET-MAD (a learned potential that was trained on r²SCAN), at its own relaxed structure and not DFT's", "program": "UPET 0.3.1; MACE 0.3.16; ASE 3.30", "calculation": "a look by learned potentials", "values": {"volume": 12.03}, "minus_measured": {"volume": 0.03}, "vCPU_hours": 1.2, "longest_run": "The learned potentials MACE-MPA-0, PET-MAD, PET-OMat and PET-OMATPES, relaxation in each (84 atoms): 2.1 min on 4 vCPUs (Intel Xeon)", "time_is_shared_with": ["PET-OMATPES", "PET-OMat", "MACE-MPA-0"]}, {"method": "PET-OMat (a learned potential that was trained on PBE), at its own relaxed structure and not DFT's", "program": "UPET 0.3.1; MACE 0.3.16; ASE 3.30", "calculation": "a look by learned potentials", "values": {"volume": 12.51}, "minus_measured": {"volume": 0.51}, "vCPU_hours": 1.2, "longest_run": "The learned potentials MACE-MPA-0, PET-MAD, PET-OMat and PET-OMATPES, relaxation in each (84 atoms): 2.1 min on 4 vCPUs (Intel Xeon)", "time_is_shared_with": ["PET-MAD", "PET-OMATPES", "MACE-MPA-0"]}, {"method": "PET-OMATPES (a learned potential that was trained on r²SCAN), at its own relaxed structure and not DFT's", "program": "UPET 0.3.1; MACE 0.3.16; ASE 3.30", "calculation": "a look by learned potentials", "values": {"volume": 12.04}, "minus_measured": {"volume": 0.04}, "vCPU_hours": 1.2, "longest_run": "The learned potentials MACE-MPA-0, PET-MAD, PET-OMat and PET-OMATPES, relaxation in each (84 atoms): 2.1 min on 4 vCPUs (Intel Xeon)", "time_is_shared_with": ["PET-MAD", "PET-OMat", "MACE-MPA-0"]}], "the local density approximation": [{"method": "LDA", "program": "our DFT code", "values": {"volume": 11.63, "a": 6.517, "c": 9.486}, "minus_measured": {"volume": -0.37, "a": -0.095, "c": -0.024}, "volume_above_measured_percent": -3.1, "vCPU_hours": 0.15, "longest_run": "Our DFT code, LDA single point with band energies (30 atoms, 48 k-points, bands at 59 k-points): 18 s on 16 vCPUs (AMD EPYC)"}], "GGAs": [{"method": "AM05", "program": "VASP 6.6.1", "values": {"volume": 12.25, "a": 6.652, "c": 9.587}, "minus_measured": {"volume": 0.25, "a": 0.04, "c": 0.077}, "volume_above_measured_percent": 2.0}, {"method": "BLYP", "program": "our DFT code", "values": {"volume": 12.78, "a": 6.765, "c": 9.672}, "minus_measured": {"volume": 0.78, "a": 0.153, "c": 0.162}, "volume_above_measured_percent": 6.5, "vCPU_hours": 0.11, "longest_run": "Our DFT code, BLYP single point (30 atoms, 48 k-points, spin-polarised): 15 s on 4 vCPUs (AMD EPYC)"}, {"method": "PBE", "program": "VASP 6.6.1", "values": {"volume": 12.49, "a": 6.702, "c": 9.631}, "minus_measured": {"volume": 0.49, "a": 0.09, "c": 0.121}, "volume_above_measured_percent": 4.1}, {"method": "PBE", "program": "our DFT code", "values": {"volume": 12.5, "a": 6.705, "c": 9.631}, "minus_measured": {"volume": 0.5, "a": 0.093, "c": 0.121}, "volume_above_measured_percent": 4.1, "vCPU_hours": 0.11, "longest_run": "Our DFT code, PBE single point (30 atoms, 48 k-points, spin-polarised): 15 s on 4 vCPUs (AMD EPYC)"}, {"method": "PBEsol", "program": "our DFT code", "values": {"volume": 12.08, "a": 6.614, "c": 9.567}, "minus_measured": {"volume": 0.08, "a": 0.002, "c": 0.057}, "volume_above_measured_percent": 0.7, "vCPU_hours": 0.1, "longest_run": "Our DFT code, PBEsol single point (30 atoms, 48 k-points, spin-polarised): 12 s on 4 vCPUs (AMD EPYC)"}, {"method": "PBEsol", "program": "VASP 6.6.1", "values": {"volume": 12.1, "a": 6.615, "c": 9.574}, "minus_measured": {"volume": 0.1, "a": 0.003, "c": 0.064}, "volume_above_measured_percent": 0.8}, {"method": "revPBE", "program": "our DFT code", "values": {"volume": 12.86, "a": 6.784, "c": 9.683}, "minus_measured": {"volume": 0.86, "a": 0.172, "c": 0.173}, "volume_above_measured_percent": 7.2, "vCPU_hours": 0.11, "longest_run": "Our DFT code, revPBE single point (30 atoms, 48 k-points, spin-polarised): 14 s on 4 vCPUs (AMD EPYC)"}, {"method": "RPBE", "program": "our DFT code", "values": {"volume": 12.97, "a": 6.806, "c": 9.699}, "minus_measured": {"volume": 0.97, "a": 0.194, "c": 0.189}, "volume_above_measured_percent": 8.0, "vCPU_hours": 0.13, "longest_run": "Our DFT code, RPBE single point (30 atoms, 48 k-points, spin-polarised): 13 s on 4 vCPUs (AMD EPYC)"}], "GGAs with dispersion forces": [{"method": "BEEF-vdW", "program": "VASP 6.6.1", "values": {"volume": 12.53, "a": 6.716, "c": 9.626}, "minus_measured": {"volume": 0.53, "a": 0.104, "c": 0.116}, "volume_above_measured_percent": 4.4}, {"method": "optB86b-vdW", "program": "VASP 6.6.1", "values": {"volume": 12.15, "a": 6.624, "c": 9.59}, "minus_measured": {"volume": 0.15, "a": 0.012, "c": 0.08}, "volume_above_measured_percent": 1.2}, {"method": "optB88-vdW", "program": "VASP 6.6.1", "values": {"volume": 12.19, "a": 6.633, "c": 9.597}, "minus_measured": {"volume": 0.19, "a": 0.021, "c": 0.087}, "volume_above_measured_percent": 1.6}, {"method": "PBE+D3", "program": "our DFT code", "values": {"volume": 12.16, "a": 6.629, "c": 9.586}, "minus_measured": {"volume": 0.16, "a": 0.017, "c": 0.076}, "volume_above_measured_percent": 1.3, "vCPU_hours": 0.14, "longest_run": "Our DFT code, PBE+D3 single point (30 atoms, 48 k-points, spin-polarised): 15 s on 4 vCPUs (AMD EPYC)"}, {"method": "rev-vdW-DF2", "program": "VASP 6.6.1", "values": {"volume": 12.17, "a": 6.629, "c": 9.594}, "minus_measured": {"volume": 0.17, "a": 0.017, "c": 0.084}, "volume_above_measured_percent": 1.4}, {"method": "revPBE+D3", "program": "our DFT code", "values": {"volume": 12.19, "a": 6.634, "c": 9.596}, "minus_measured": {"volume": 0.19, "a": 0.022, "c": 0.086}, "volume_above_measured_percent": 1.6, "vCPU_hours": 0.13, "longest_run": "Our DFT code, revPBE+D3 single point (30 atoms, 48 k-points, spin-polarised): 15 s on 4 vCPUs (AMD EPYC)"}, {"method": "rVV10", "program": "VASP 6.6.1", "values": {"volume": 12.31, "a": 6.655, "c": 9.629}, "minus_measured": {"volume": 0.31, "a": 0.043, "c": 0.119}, "volume_above_measured_percent": 2.6}, {"method": "vdW-DF-cx", "program": "VASP 6.6.1", "values": {"volume": 12.13, "a": 6.621, "c": 9.586}, "minus_measured": {"volume": 0.13, "a": 0.009, "c": 0.076}, "volume_above_measured_percent": 1.1}, {"method": "vdW-DF2", "program": "VASP 6.6.1", "values": {"volume": 12.68, "a": 6.732, "c": 9.689}, "minus_measured": {"volume": 0.68, "a": 0.12, "c": 0.179}, "volume_above_measured_percent": 5.6}, {"method": "vdW-DF3-opt2", "program": "VASP 6.6.1", "values": {"volume": 12.1, "a": 6.613, "c": 9.582}, "minus_measured": {"volume": 0.1, "a": 0.001, "c": 0.072}, "volume_above_measured_percent": 0.8}], "meta-GGAs": [{"method": "LAK", "program": "VASP 6.6.1", "values": {"volume": 12.03, "a": 6.614, "c": 9.527}, "minus_measured": {"volume": 0.03, "a": 0.002, "c": 0.017}, "volume_above_measured_percent": 0.2}, {"method": "MS2", "program": "VASP 6.6.1", "values": {"volume": 12.02, "a": 6.61, "c": 9.531}, "minus_measured": {"volume": 0.02, "a": -0.002, "c": 0.021}, "volume_above_measured_percent": 0.1}, {"method": "revTPSS", "program": "VASP 6.6.1", "values": {"volume": 12.24, "a": 6.649, "c": 9.593}, "minus_measured": {"volume": 0.24, "a": 0.037, "c": 0.083}, "volume_above_measured_percent": 2.0}, {"method": "r²SCAN", "program": "our DFT code", "values": {"volume": 12.04, "a": 6.615, "c": 9.532}, "minus_measured": {"volume": 0.04, "a": 0.003, "c": 0.022}, "volume_above_measured_percent": 0.3, "vCPU_hours": 0.13, "longest_run": "Our DFT code, r²SCAN single point with band energies (30 atoms, 48 k-points, bands at 59 k-points): 29 s on 4 vCPUs (Intel Xeon 6975P-C)"}, {"method": "r²SCAN", "program": "VASP 6.6.1", "values": {"volume": 12.03, "a": 6.614, "c": 9.531}, "minus_measured": {"volume": 0.03, "a": 0.002, "c": 0.021}, "volume_above_measured_percent": 0.3}, {"method": "r²SCAN", "program": "ABINIT 10.8.3", "values": {"volume": 12.0, "a": 6.611, "c": 9.513}, "minus_measured": {"volume": 0.0, "a": -0.001, "c": 0.003}, "volume_above_measured_percent": 0.0}, {"method": "r²SCAN+D3", "program": "our DFT code", "values": {"volume": 11.89, "a": 6.582, "c": 9.512}, "minus_measured": {"volume": -0.11, "a": -0.03, "c": 0.002}, "volume_above_measured_percent": -0.9, "vCPU_hours": 0.25, "longest_run": "Our DFT code, r²SCAN+D3 single point with band energies (30 atoms, 48 k-points, bands at 59 k-points): 28 s on 16 vCPUs (Intel Xeon)"}, {"method": "r²SCAN+D4", "program": "our DFT code", "values": {"volume": 11.94, "a": 6.591, "c": 9.518}, "minus_measured": {"volume": -0.06, "a": -0.021, "c": 0.008}, "volume_above_measured_percent": -0.5, "vCPU_hours": 0.18, "longest_run": "Our DFT code, r²SCAN+D4 single point (30 atoms, 48 k-points, spin-polarised): 17 s on 4 vCPUs (AMD EPYC)"}, {"method": "r²SCAN+rVV10", "program": "our DFT code", "values": {"volume": 11.9, "a": 6.582, "c": 9.516}, "minus_measured": {"volume": -0.1, "a": -0.03, "c": 0.006}, "volume_above_measured_percent": -0.8, "vCPU_hours": 0.26, "longest_run": "Our DFT code, r²SCAN+rVV10 single point with band energies (30 atoms, 48 k-points, bands at 59 k-points): 28 s on 16 vCPUs (Intel Xeon)"}, {"method": "SCAN", "program": "VASP 6.6.1", "values": {"volume": 11.97, "a": 6.601, "c": 9.519}, "minus_measured": {"volume": -0.03, "a": -0.011, "c": 0.009}, "volume_above_measured_percent": -0.2}], "hybrid functionals": [{"method": "B3LYP", "program": "our DFT code", "values": {"volume": 12.37, "a": 6.69, "c": 9.578}, "minus_measured": {"volume": 0.37, "a": 0.078, "c": 0.068}, "volume_above_measured_percent": 3.1, "vCPU_hours": 0.59, "longest_run": "Our DFT code, B3LYP relaxation (30 atoms, 18 k-points, 6 steps): 85 s on 16 vCPUs (AMD EPYC)"}, {"method": "HSE06", "program": "our DFT code", "values": {"volume": 12.13, "a": 6.639, "c": 9.536}, "minus_measured": {"volume": 0.13, "a": 0.027, "c": 0.026}, "volume_above_measured_percent": 1.1, "vCPU_hours": 0.51, "longest_run": "Our DFT code, HSE06 relaxation (30 atoms, 18 k-points, 5 steps): 33 s on 16 vCPUs (AMD EPYC)"}, {"method": "HSE06", "program": "VASP 6.6.1", "values": {"volume": 12.11, "a": 6.634, "c": 9.534}, "minus_measured": {"volume": 0.11, "a": 0.022, "c": 0.024}, "volume_above_measured_percent": 0.9}, {"method": "HSE06+D3", "program": "our DFT code", "values": {"volume": 11.77, "a": 6.554, "c": 9.488}, "minus_measured": {"volume": -0.23, "a": -0.058, "c": -0.022}, "volume_above_measured_percent": -2.0, "vCPU_hours": 0.61, "longest_run": "Our DFT code, HSE06 single point with band energies (30 atoms, 18 k-points, bands at 1 k-point): 41 s on 16 vCPUs (Intel Xeon)"}, {"method": "HSEsol", "program": "our DFT code", "values": {"volume": 11.83, "a": 6.571, "c": 9.494}, "minus_measured": {"volume": -0.17, "a": -0.041, "c": -0.016}, "volume_above_measured_percent": -1.4, "vCPU_hours": 0.93, "longest_run": "Our DFT code, HSEsol relaxation (30 atoms, 18 k-points, 6 steps): 2.1 min on 16 vCPUs (AMD EPYC)"}, {"method": "PBE0", "program": "our DFT code", "values": {"volume": 12.12, "a": 6.636, "c": 9.534}, "minus_measured": {"volume": 0.12, "a": 0.024, "c": 0.024}, "volume_above_measured_percent": 1.0, "vCPU_hours": 0.79, "longest_run": "Our DFT code, PBE0 relaxation (30 atoms, 18 k-points, 5 steps): 1.9 min on 16 vCPUs (Intel Xeon)"}, {"method": "r²SCAN0", "program": "our DFT code", "values": {"volume": 11.86, "a": 6.582, "c": 9.481}, "minus_measured": {"volume": -0.14, "a": -0.03, "c": -0.029}, "volume_above_measured_percent": -1.2, "vCPU_hours": 0.71, "longest_run": "Our DFT code, r²SCAN0 relaxation (30 atoms, 18 k-points, 6 steps): 88 s on 16 vCPUs (AMD EPYC)"}, {"method": "r²SCANh", "program": "our DFT code", "values": {"volume": 11.97, "a": 6.602, "c": 9.511}, "minus_measured": {"volume": -0.03, "a": -0.01, "c": 0.001}, "volume_above_measured_percent": -0.3, "vCPU_hours": 0.49, "longest_run": "Our DFT code, r²SCANh relaxation (30 atoms, 18 k-points, 5 steps): 32 s on 16 vCPUs (AMD EPYC)"}]}, "without_a_value": [{"methods": ["r²SCAN-L in VASP"], "why": "Our set-up doesn't run it."}, {"methods": ["OFR2 in VASP"], "why": "Our set-up doesn't run it."}]}